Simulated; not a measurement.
{"formula": "AgInTe2", "space_group": "I-42d", "property": "cell", "units": {"volume": "Å³ per atom", "a": "Å", "c": "Å"}, "notes": ["The measured volume is a single paper's, mostly at room temperature, and other papers' can differ from it by 1 or 2%.", "A calculated cell leaves out zero-point and thermal expansion, unless its method names them.", "The starting structure is a measured one from the Crystallography Open Database, with 8 atoms in the primitive cell.", "A method without structure_from relaxed the crystal itself. Its time sums all of its runs on this crystal, with any search of magnetic orders. A method with structure_from starts from that ground state, whose runs its time leaves out, and so does one with relaxed_again_from, which then relaxes the crystal by its own method. Runs on elements and free atoms, which many crystals share, are mostly left out too. Machines differ, so like runs' times can differ severalfold. K-points are counted before symmetry."], "measured": [{"quantity": "volume", "value": 33.02, "conditions": "at an unlisted temperature", "source": "Kasiviswanathan et al., Journal of Materials Science Letters, 1986; COD 1509412"}, {"quantity": "a", "value": 6.467, "conditions": "at an unlisted temperature", "source": "Kasiviswanathan et al., Journal of Materials Science Letters, 1986; COD 1509412"}, {"quantity": "c", "value": 12.633, "conditions": "at an unlisted temperature", "source": "Kasiviswanathan et al., Journal of Materials Science Letters, 1986; COD 1509412"}], "calculated": {"the local density approximation": [{"method": "LDA", "program": "our DFT code", "values": {"volume": 31.88, "a": 6.354, "c": 12.631}, "minus_measured": {"volume": -1.14, "a": -0.113, "c": -0.002}, "volume_above_measured_percent": -3.5, "vCPU_hours": 0.29, "longest_run": "Our DFT code, LDA relaxation (8 atoms, 147 k-points, 6 steps): 41 s on 4 vCPUs (AMD EPYC)"}], "GGAs": [{"method": "AM05", "program": "VASP 6.6.1", "values": {"volume": 33.37, "a": 6.446, "c": 12.852}, "minus_measured": {"volume": 0.35, "a": -0.021, "c": 0.219}, "volume_above_measured_percent": 1.1}, {"method": "BLYP", "program": "our DFT code", "values": {"volume": 37.69, "a": 6.732, "c": 13.305}, "minus_measured": {"volume": 4.67, "a": 0.265, "c": 0.672}, "volume_above_measured_percent": 14.1, "vCPU_hours": 0.38, "longest_run": "Our DFT code, BLYP relaxation (8 atoms, 288 k-points, 3 steps): 49 s on 4 vCPUs (AMD EPYC)"}, {"method": "PBE", "program": "VASP 6.6.1", "values": {"volume": 35.02, "a": 6.567, "c": 12.993}, "minus_measured": {"volume": 2.0, "a": 0.1, "c": 0.36}, "volume_above_measured_percent": 6.1}, {"method": "PBE", "program": "our DFT code", "values": {"volume": 35.06, "a": 6.569, "c": 12.997}, "minus_measured": {"volume": 2.04, "a": 0.102, "c": 0.364}, "volume_above_measured_percent": 6.2, "vCPU_hours": 0.28, "longest_run": "Our DFT code, PBE relaxation (8 atoms, 75 k-points, 6 steps): 33 s on 4 vCPUs (Intel Xeon)"}, {"method": "PBEsol", "program": "our DFT code", "values": {"volume": 32.99, "a": 6.429, "c": 12.773}, "minus_measured": {"volume": -0.03, "a": -0.038, "c": 0.14}, "volume_above_measured_percent": -0.1, "vCPU_hours": 0.18, "longest_run": "Our DFT code, PBEsol relaxation (8 atoms, 147 k-points, 6 steps): 41 s on 4 vCPUs (AMD EPYC)"}, {"method": "PBEsol", "program": "VASP 6.6.1", "values": {"volume": 33.0, "a": 6.432, "c": 12.763}, "minus_measured": {"volume": -0.02, "a": -0.035, "c": 0.13}, "volume_above_measured_percent": -0.1}, {"method": "revPBE", "program": "our DFT code", "values": {"volume": 36.23, "a": 6.647, "c": 13.119}, "minus_measured": {"volume": 3.21, "a": 0.18, "c": 0.486}, "volume_above_measured_percent": 9.7, "vCPU_hours": 0.26, "longest_run": "Our DFT code, revPBE relaxation (8 atoms, 75 k-points, 7 steps): 32 s on 4 vCPUs (AMD EPYC)"}, {"method": "RPBE", "program": "our DFT code", "values": {"volume": 36.7, "a": 6.678, "c": 13.167}, "minus_measured": {"volume": 3.68, "a": 0.211, "c": 0.534}, "volume_above_measured_percent": 11.1, "vCPU_hours": 0.29, "longest_run": "Our DFT code, RPBE single point with band energies (8 atoms, 147 k-points, bands at 90 k-points): 34 s on 4 vCPUs (AMD EPYC)"}], "GGAs with dispersion forces": [{"method": "BEEF-vdW", "program": "VASP 6.6.1", "values": {"volume": 36.18, "a": 6.651, "c": 13.089}, "minus_measured": {"volume": 3.16, "a": 0.184, "c": 0.456}, "volume_above_measured_percent": 9.6}, {"method": "optB86b-vdW", "program": "VASP 6.6.1", "values": {"volume": 33.98, "a": 6.499, "c": 12.871}, "minus_measured": {"volume": 0.96, "a": 0.032, "c": 0.238}, "volume_above_measured_percent": 2.9}, {"method": "optB88-vdW", "program": "VASP 6.6.1", "values": {"volume": 34.71, "a": 6.551, "c": 12.944}, "minus_measured": {"volume": 1.69, "a": 0.084, "c": 0.311}, "volume_above_measured_percent": 5.1}, {"method": "PBE+D3", "program": "our DFT code", "values": {"volume": 33.46, "a": 6.47, "c": 12.789}, "minus_measured": {"volume": 0.44, "a": 0.003, "c": 0.156}, "volume_above_measured_percent": 1.3, "vCPU_hours": 0.12, "longest_run": "Our DFT code, PBE+D3 relaxation (8 atoms, 75 k-points, 6 steps): 34 s on 4 vCPUs (Intel Xeon)"}, {"method": "rev-vdW-DF2", "program": "VASP 6.6.1", "values": {"volume": 34.16, "a": 6.511, "c": 12.895}, "minus_measured": {"volume": 1.14, "a": 0.044, "c": 0.262}, "volume_above_measured_percent": 3.5}, {"method": "revPBE+D3", "program": "our DFT code", "values": {"volume": 33.01, "a": 6.447, "c": 12.708}, "minus_measured": {"volume": -0.01, "a": -0.02, "c": 0.075}, "volume_above_measured_percent": 0.0, "vCPU_hours": 0.11, "longest_run": "Our DFT code, revPBE+D3 relaxation (8 atoms, 75 k-points, 6 steps): 28 s on 4 vCPUs (AMD EPYC)"}, {"method": "rVV10", "program": "VASP 6.6.1", "values": {"volume": 35.4, "a": 6.591, "c": 13.04}, "minus_measured": {"volume": 2.38, "a": 0.124, "c": 0.407}, "volume_above_measured_percent": 7.2}, {"method": "vdW-DF-cx", "program": "VASP 6.6.1", "values": {"volume": 33.37, "a": 6.457, "c": 12.807}, "minus_measured": {"volume": 0.35, "a": -0.01, "c": 0.174}, "volume_above_measured_percent": 1.1}, {"method": "vdW-DF2", "program": "VASP 6.6.1", "values": {"volume": 38.58, "a": 6.791, "c": 13.386}, "minus_measured": {"volume": 5.56, "a": 0.324, "c": 0.753}, "volume_above_measured_percent": 16.8}, {"method": "vdW-DF3-opt2", "program": "VASP 6.6.1", "values": {"volume": 33.93, "a": 6.494, "c": 12.87}, "minus_measured": {"volume": 0.91, "a": 0.027, "c": 0.237}, "volume_above_measured_percent": 2.7}], "meta-GGAs": [{"method": "LAK", "program": "VASP 6.6.1", "values": {"volume": 36.52, "a": 6.686, "c": 13.071}, "minus_measured": {"volume": 3.5, "a": 0.219, "c": 0.438}, "volume_above_measured_percent": 10.6}, {"method": "MS2", "program": "VASP 6.6.1", "values": {"volume": 33.15, "a": 6.446, "c": 12.767}, "minus_measured": {"volume": 0.13, "a": -0.021, "c": 0.134}, "volume_above_measured_percent": 0.4}, {"method": "revTPSS", "program": "VASP 6.6.1", "values": {"volume": 33.75, "a": 6.49, "c": 12.819}, "minus_measured": {"volume": 0.73, "a": 0.023, "c": 0.186}, "volume_above_measured_percent": 2.2}, {"method": "r²SCAN", "program": "our DFT code", "values": {"volume": 34.11, "a": 6.524, "c": 12.823}, "minus_measured": {"volume": 1.09, "a": 0.057, "c": 0.19}, "volume_above_measured_percent": 3.3, "vCPU_hours": 0.14, "longest_run": "Our DFT code, r²SCAN relaxation (8 atoms, 75 k-points, 4 steps): 35 s on 4 vCPUs (Intel Xeon 6975P-C)"}, {"method": "r²SCAN", "program": "VASP 6.6.1", "values": {"volume": 34.07, "a": 6.516, "c": 12.839}, "minus_measured": {"volume": 1.05, "a": 0.049, "c": 0.206}, "volume_above_measured_percent": 3.2}, {"method": "r²SCAN", "program": "ABINIT 10.8.3", "values": {"volume": 34.18, "a": 6.526, "c": 12.842}, "minus_measured": {"volume": 1.16, "a": 0.059, "c": 0.209}, "volume_above_measured_percent": 3.5}, {"method": "r²SCAN+D3", "program": "our DFT code", "values": {"volume": 33.47, "a": 6.484, "c": 12.741}, "minus_measured": {"volume": 0.45, "a": 0.017, "c": 0.108}, "volume_above_measured_percent": 1.4, "vCPU_hours": 0.13, "longest_run": "Our DFT code, r²SCAN+D3 relaxation (8 atoms, 75 k-points, 5 steps): 37 s on 4 vCPUs (AMD EPYC)"}, {"method": "r²SCAN+D4", "program": "our DFT code", "values": {"volume": 33.65, "a": 6.494, "c": 12.765}, "minus_measured": {"volume": 0.63, "a": 0.027, "c": 0.132}, "volume_above_measured_percent": 1.9, "vCPU_hours": 0.13, "longest_run": "Our DFT code, r²SCAN+D4 relaxation (8 atoms, 75 k-points, 5 steps): 36 s on 4 vCPUs (AMD EPYC)"}, {"method": "r²SCAN+rVV10", "program": "our DFT code", "values": {"volume": 33.45, "a": 6.481, "c": 12.74}, "minus_measured": {"volume": 0.43, "a": 0.014, "c": 0.107}, "volume_above_measured_percent": 1.3, "vCPU_hours": 0.31, "longest_run": "Our DFT code, r²SCAN+rVV10 relaxation (8 atoms, 75 k-points, 5 steps): 87 s on 4 vCPUs (AMD EPYC)"}, {"method": "SCAN", "program": "VASP 6.6.1", "values": {"volume": 33.47, "a": 6.467, "c": 12.805}, "minus_measured": {"volume": 0.45, "a": 0.0, "c": 0.172}, "volume_above_measured_percent": 1.4}], "hybrid functionals": [{"method": "B3LYP", "program": "our DFT code", "values": {"volume": 36.23, "a": 6.661, "c": 13.063}, "minus_measured": {"volume": 3.21, "a": 0.194, "c": 0.43}, "volume_above_measured_percent": 9.7, "vCPU_hours": 2.6, "longest_run": "Our DFT code, B3LYP relaxation (8 atoms, 32 k-points, 5 steps): 3.0 min on 16 vCPUs (AMD EPYC)"}, {"method": "HSE06", "program": "our DFT code", "values": {"volume": 34.2, "a": 6.531, "c": 12.829}, "minus_measured": {"volume": 1.18, "a": 0.064, "c": 0.196}, "volume_above_measured_percent": 3.6, "vCPU_hours": 2.5, "longest_run": "Our DFT code, HSE06 relaxation (8 atoms, 32 k-points, 4 steps): 1.8 min on 16 vCPUs (AMD EPYC)"}, {"method": "HSE06", "program": "VASP 6.6.1", "values": {"volume": 34.13, "a": 6.544, "c": 12.754}, "minus_measured": {"volume": 1.11, "a": 0.077, "c": 0.121}, "volume_above_measured_percent": 3.4}, {"method": "HSE06+D3", "program": "our DFT code", "values": {"volume": 32.33, "a": 6.411, "c": 12.586}, "minus_measured": {"volume": -0.69, "a": -0.056, "c": -0.047}, "volume_above_measured_percent": -2.1, "vCPU_hours": 2.6, "longest_run": "Our DFT code, HSE06+D3 relaxation (8 atoms, 32 k-points, 5 steps): 3.2 min on 16 vCPUs (Intel Xeon)"}, {"method": "HSEsol", "program": "our DFT code", "values": {"volume": 32.82, "a": 6.438, "c": 12.67}, "minus_measured": {"volume": -0.2, "a": -0.029, "c": 0.037}, "volume_above_measured_percent": -0.6, "vCPU_hours": 2.9, "longest_run": "Our DFT code, HSEsol relaxation (8 atoms, 32 k-points, 5 steps): 3.3 min on 16 vCPUs (AMD EPYC)"}, {"method": "PBE0", "program": "our DFT code", "values": {"volume": 34.12, "a": 6.526, "c": 12.818}, "minus_measured": {"volume": 1.1, "a": 0.059, "c": 0.185}, "volume_above_measured_percent": 3.3, "vCPU_hours": 1.8, "longest_run": "Our DFT code, PBE0 single point (8 atoms, 32 k-points, spin-polarised): 1.9 min on 16 vCPUs (AMD EPYC)"}, {"method": "r²SCAN0", "program": "our DFT code", "values": {"volume": 33.74, "a": 6.505, "c": 12.756}, "minus_measured": {"volume": 0.72, "a": 0.038, "c": 0.123}, "volume_above_measured_percent": 2.2, "vCPU_hours": 2.4, "longest_run": "Our DFT code, r²SCAN0 relaxation (8 atoms, 32 k-points, 4 steps): 2.8 min on 16 vCPUs (AMD EPYC)"}, {"method": "r²SCANh", "program": "our DFT code", "values": {"volume": 33.93, "a": 6.514, "c": 12.794}, "minus_measured": {"volume": 0.91, "a": 0.047, "c": 0.161}, "volume_above_measured_percent": 2.8, "vCPU_hours": 2.0, "longest_run": "Our DFT code, r²SCANh relaxation (8 atoms, 32 k-points, 4 steps): 1.9 min on 16 vCPUs (AMD EPYC)"}]}, "without_a_value": [{"methods": ["r²SCAN-L in VASP"], "why": "Our set-up doesn't run it."}, {"methods": ["OFR2 in VASP"], "why": "Our set-up doesn't run it."}]}